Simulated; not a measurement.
{"formula": "VN", "space_group": "Fm-3m", "property": "stiffness", "units": {"bulk modulus": "GPa", "isotropic shear modulus": "GPa", "isotropic Young's modulus": "GPa", "elastic constant C₁₁": "GPa", "elastic constant C₁₂": "GPa", "elastic constant C₄₄": "GPa", "hardness": "GPa"}, "notes": ["Crystals usually soften as they warm, so a modulus that is measured at room temperature tends to lie below the true one at 0 K.", "A hardness depends on the load, and on the sample's defects and grain size.", "The starting structure is a measured one from the Crystallography Open Database, with 2 atoms in the primitive cell.", "The ground states with a U are in PBE+U (U = 2.4 eV on V).", "Each ground state has the lowest of a few collinear magnetic orders, which needn't be the real crystal's.", "A method without structure_from relaxed the crystal itself. Its time sums all of its runs on this crystal, with any search of magnetic orders. A method with structure_from starts from that ground state, whose runs its time leaves out, and so does one with relaxed_again_from, which then relaxes the crystal by its own method. Runs on elements and free atoms, which many crystals share, are mostly left out too. Machines differ, so like runs' times can differ severalfold. K-points are counted before symmetry."], "measured": [{"quantity": "bulk modulus", "value": 267.7, "conditions": "from elastic constants by acoustic microscopy, on a single-crystal film", "source": "quoted by Cañas and Ambacher, arXiv:2609.18365, 2026"}, {"quantity": "isotropic shear modulus", "value": 156, "conditions": "at room temperature, from the elastic constants, on a single crystal", "source": "assessed by Lu et al., Acta Materialia, 2007"}, {"quantity": "isotropic Young's modulus", "value": 393, "conditions": "at room temperature, from the elastic constants, on a single crystal", "source": "assessed by Lu et al., Acta Materialia, 2007"}, {"quantity": "isotropic Poisson's ratio", "value": 0.256, "conditions": "at room temperature, from the elastic constants, on a single crystal", "source": "assessed by Lu et al., Acta Materialia, 2007"}, {"quantity": "elastic constant C₁₁", "value": 533, "conditions": "by line-focus acoustic microscopy, on a single-crystal film", "source": "quoted by Cañas and Ambacher, arXiv:2609.18365, 2026"}, {"quantity": "elastic constant C₁₂", "value": 135, "conditions": "by line-focus acoustic microscopy, on a single-crystal film", "source": "quoted by Cañas and Ambacher, arXiv:2609.18365, 2026"}, {"quantity": "elastic constant C₄₄", "value": 133, "conditions": "by line-focus acoustic microscopy, on a single-crystal film", "source": "quoted by Cañas and Ambacher, arXiv:2609.18365, 2026"}, {"quantity": "hardness", "value": 10, "conditions": "a Vickers hardness, in the limit of large loads, by indentation, on a single crystal", "source": "Wang et al., Crystal Growth and Design, 2015"}], "calculated": {"the local density approximation": [{"method": "LDA", "program": "our DFT code", "structure_from": "LDA", "calculation": "small strains", "values": {"bulk modulus": 369, "isotropic shear modulus": 181, "isotropic Young's modulus": 466, "isotropic Poisson's ratio": 0.289, "elastic constant C₁₁": 734, "elastic constant C₁₂": 186, "elastic constant C₄₄": 136}, "minus_measured": {"bulk modulus": 101, "isotropic shear modulus": 25, "isotropic Young's modulus": 73, "isotropic Poisson's ratio": 0.033, "elastic constant C₁₁": 201, "elastic constant C₁₂": 51, "elastic constant C₄₄": 3}, "vCPU_hours": 0.15, "longest_run": "Our DFT code, LDA relaxation in a fixed cell for the elastic constants (2 atoms, 28×28×28 k-mesh, 1 step): 22 s on 16 vCPUs (Intel Xeon)"}], "GGAs": [{"method": "AM05", "program": "VASP 6.6.1", "structure_from": "AM05", "calculation": "small strains", "values": {"bulk modulus": 347, "isotropic shear modulus": 172, "isotropic Young's modulus": 443, "isotropic Poisson's ratio": 0.287, "elastic constant C₁₁": 686, "elastic constant C₁₂": 177, "elastic constant C₄₄": 132}, "minus_measured": {"bulk modulus": 79, "isotropic shear modulus": 16, "isotropic Young's modulus": 50, "isotropic Poisson's ratio": 0.031, "elastic constant C₁₁": 153, "elastic constant C₁₂": 42, "elastic constant C₄₄": -1}}, {"method": "BLYP", "program": "our DFT code", "structure_from": "BLYP", "calculation": "small strains", "magnetic_order_of_its_ground_state": "antiferromagnetic", "values": {"bulk modulus": 257, "isotropic shear modulus": 136, "isotropic Young's modulus": 346, "isotropic Poisson's ratio": 0.276, "elastic constant C₁₁": 470, "elastic constant C₁₂": 151, "elastic constant C₄₄": 122}, "minus_measured": {"bulk modulus": -11, "isotropic shear modulus": -20, "isotropic Young's modulus": -47, "isotropic Poisson's ratio": 0.02, "elastic constant C₁₁": -63, "elastic constant C₁₂": 16, "elastic constant C₄₄": -11}, "vCPU_hours": 0.92, "longest_run": "Our DFT code, BLYP relaxation in a fixed cell for the elastic constants (4 atoms, 11,250 k-points, spin-polarised, 1 step): 76 s on 16 vCPUs (Intel Xeon)"}, {"method": "PBE", "program": "our DFT code", "structure_from": "PBE", "calculation": "small strains", "values": {"bulk modulus": 317, "isotropic shear modulus": 156, "isotropic Young's modulus": 402, "isotropic Poisson's ratio": 0.289, "elastic constant C₁₁": 608, "elastic constant C₁₂": 172, "elastic constant C₄₄": 124}, "minus_measured": {"bulk modulus": 49, "isotropic shear modulus": 0, "isotropic Young's modulus": 9, "isotropic Poisson's ratio": 0.033, "elastic constant C₁₁": 75, "elastic constant C₁₂": 37, "elastic constant C₄₄": -9}, "vCPU_hours": 0.16, "longest_run": "Our DFT code, PBE relaxation in a fixed cell for the elastic constants (2 atoms, 28×28×28 k-mesh, 1 step): 26 s on 16 vCPUs (Intel Xeon)"}, {"method": "PBEsol", "program": "our DFT code", "structure_from": "PBEsol", "calculation": "small strains", "values": {"bulk modulus": 346, "isotropic shear modulus": 171, "isotropic Young's modulus": 440, "isotropic Poisson's ratio": 0.288, "elastic constant C₁₁": 683, "elastic constant C₁₂": 178, "elastic constant C₄₄": 131}, "minus_measured": {"bulk modulus": 78, "isotropic shear modulus": 15, "isotropic Young's modulus": 47, "isotropic Poisson's ratio": 0.032, "elastic constant C₁₁": 150, "elastic constant C₁₂": 43, "elastic constant C₄₄": -2}, "vCPU_hours": 0.2, "longest_run": "Our DFT code, PBEsol relaxation in a fixed cell for the elastic constants (2 atoms, 28×28×28 k-mesh, 1 step): 22 s on 16 vCPUs (Intel Xeon)"}, {"method": "revPBE", "program": "our DFT code", "structure_from": "revPBE", "calculation": "small strains", "magnetic_order_of_its_ground_state": "antiferromagnetic", "values": {"bulk modulus": 272, "isotropic shear modulus": 146, "isotropic Young's modulus": 372, "isotropic Poisson's ratio": 0.272, "elastic constant C₁₁": 525, "elastic constant C₁₂": 145, "elastic constant C₄₄": 123}, "minus_measured": {"bulk modulus": 4, "isotropic shear modulus": -10, "isotropic Young's modulus": -21, "isotropic Poisson's ratio": 0.016, "elastic constant C₁₁": -8, "elastic constant C₁₂": 10, "elastic constant C₄₄": -10}, "vCPU_hours": 0.88, "longest_run": "Our DFT code, revPBE relaxation in a fixed cell for the elastic constants (4 atoms, 11,250 k-points, spin-polarised, 1 step): 69 s on 16 vCPUs (Intel Xeon)"}, {"method": "RPBE", "program": "our DFT code", "structure_from": "RPBE", "calculation": "small strains", "magnetic_order_of_its_ground_state": "antiferromagnetic", "values": {"bulk modulus": 264, "isotropic shear modulus": 144, "isotropic Young's modulus": 365, "isotropic Poisson's ratio": 0.27, "elastic constant C₁₁": 509, "elastic constant C₁₂": 142, "elastic constant C₄₄": 122}, "minus_measured": {"bulk modulus": -4, "isotropic shear modulus": -12, "isotropic Young's modulus": -28, "isotropic Poisson's ratio": 0.014, "elastic constant C₁₁": -24, "elastic constant C₁₂": 7, "elastic constant C₄₄": -11}, "vCPU_hours": 0.88, "longest_run": "Our DFT code, RPBE relaxation in a fixed cell for the elastic constants (4 atoms, 11,250 k-points, spin-polarised, 1 step): 60 s on 16 vCPUs (Intel Xeon)"}], "GGAs with dispersion forces": [{"method": "BEEF-vdW", "program": "VASP 6.6.1", "structure_from": "BEEF-vdW", "calculation": "small strains", "magnetic_order_of_its_ground_state": "antiferromagnetic", "values": {"bulk modulus": 270, "isotropic shear modulus": 145, "isotropic Young's modulus": 369, "isotropic Poisson's ratio": 0.273, "elastic constant C₁₁": 527, "elastic constant C₁₂": 142, "elastic constant C₄₄": 120}, "minus_measured": {"bulk modulus": 2, "isotropic shear modulus": -11, "isotropic Young's modulus": -24, "isotropic Poisson's ratio": 0.017, "elastic constant C₁₁": -6, "elastic constant C₁₂": 7, "elastic constant C₄₄": -13}}, {"method": "optB86b-vdW", "program": "VASP 6.6.1", "structure_from": "optB86b-vdW", "calculation": "small strains", "values": {"bulk modulus": 331, "isotropic shear modulus": 164, "isotropic Young's modulus": 421, "isotropic Poisson's ratio": 0.288, "elastic constant C₁₁": 652, "elastic constant C₁₂": 171, "elastic constant C₄₄": 126}, "minus_measured": {"bulk modulus": 63, "isotropic shear modulus": 8, "isotropic Young's modulus": 28, "isotropic Poisson's ratio": 0.032, "elastic constant C₁₁": 119, "elastic constant C₁₂": 36, "elastic constant C₄₄": -7}}, {"method": "optB88-vdW", "program": "VASP 6.6.1", "structure_from": "optB88-vdW", "calculation": "small strains", "values": {"bulk modulus": 321, "isotropic shear modulus": 158, "isotropic Young's modulus": 407, "isotropic Poisson's ratio": 0.289, "elastic constant C₁₁": 620, "elastic constant C₁₂": 171, "elastic constant C₄₄": 124}, "minus_measured": {"bulk modulus": 53, "isotropic shear modulus": 2, "isotropic Young's modulus": 14, "isotropic Poisson's ratio": 0.033, "elastic constant C₁₁": 87, "elastic constant C₁₂": 36, "elastic constant C₄₄": -9}}, {"method": "PBE+D3", "program": "our DFT code", "structure_from": "PBE+D3", "calculation": "small strains", "values": {"bulk modulus": 338, "isotropic shear modulus": 169, "isotropic Young's modulus": 434, "isotropic Poisson's ratio": 0.286, "elastic constant C₁₁": 676, "elastic constant C₁₂": 168, "elastic constant C₄₄": 127}, "minus_measured": {"bulk modulus": 70, "isotropic shear modulus": 13, "isotropic Young's modulus": 41, "isotropic Poisson's ratio": 0.03, "elastic constant C₁₁": 143, "elastic constant C₁₂": 33, "elastic constant C₄₄": -6}, "vCPU_hours": 0.062, "longest_run": "Our DFT code, PBE+D3 relaxation in a fixed cell for the elastic constants (2 atoms, 28×28×28 k-mesh, 1 step): 9 s on 16 vCPUs (Intel Xeon)"}, {"method": "rev-vdW-DF2", "program": "VASP 6.6.1", "structure_from": "rev-vdW-DF2", "calculation": "small strains", "values": {"bulk modulus": 329, "isotropic shear modulus": 163, "isotropic Young's modulus": 420, "isotropic Poisson's ratio": 0.287, "elastic constant C₁₁": 647, "elastic constant C₁₂": 170, "elastic constant C₄₄": 126}, "minus_measured": {"bulk modulus": 61, "isotropic shear modulus": 7, "isotropic Young's modulus": 27, "isotropic Poisson's ratio": 0.031, "elastic constant C₁₁": 114, "elastic constant C₁₂": 35, "elastic constant C₄₄": -7}}, {"method": "revPBE+D3", "program": "our DFT code", "structure_from": "revPBE+D3", "calculation": "small strains", "values": {"bulk modulus": 345, "isotropic shear modulus": 175, "isotropic Young's modulus": 449, "isotropic Poisson's ratio": 0.283, "elastic constant C₁₁": 713, "elastic constant C₁₂": 160, "elastic constant C₄₄": 128}, "minus_measured": {"bulk modulus": 77, "isotropic shear modulus": 19, "isotropic Young's modulus": 56, "isotropic Poisson's ratio": 0.027, "elastic constant C₁₁": 180, "elastic constant C₁₂": 25, "elastic constant C₄₄": -5}, "vCPU_hours": 0.031, "longest_run": "Our DFT code, revPBE+D3 relaxation in a fixed cell for the elastic constants (2 atoms, 28×28×28 k-mesh, 1 step): 4 s on 16 vCPUs (Intel Xeon)"}, {"method": "rVV10", "program": "VASP 6.6.1", "structure_from": "rVV10", "calculation": "small strains", "magnetic_order_of_its_ground_state": "antiferromagnetic", "values": {"bulk modulus": 275, "isotropic shear modulus": 141, "isotropic Young's modulus": 362, "isotropic Poisson's ratio": 0.281, "elastic constant C₁₁": 521, "elastic constant C₁₂": 152, "elastic constant C₄₄": 118}, "minus_measured": {"bulk modulus": 7, "isotropic shear modulus": -15, "isotropic Young's modulus": -31, "isotropic Poisson's ratio": 0.025, "elastic constant C₁₁": -12, "elastic constant C₁₂": 17, "elastic constant C₄₄": -15}}, {"method": "vdW-DF-cx", "program": "VASP 6.6.1", "structure_from": "vdW-DF-cx", "calculation": "small strains", "values": {"bulk modulus": 340, "isotropic shear modulus": 168, "isotropic Young's modulus": 433, "isotropic Poisson's ratio": 0.288, "elastic constant C₁₁": 675, "elastic constant C₁₂": 172, "elastic constant C₄₄": 128}, "minus_measured": {"bulk modulus": 72, "isotropic shear modulus": 12, "isotropic Young's modulus": 40, "isotropic Poisson's ratio": 0.032, "elastic constant C₁₁": 142, "elastic constant C₁₂": 37, "elastic constant C₄₄": -5}}, {"method": "vdW-DF2", "program": "VASP 6.6.1", "structure_from": "vdW-DF2", "calculation": "small strains", "magnetic_order_of_its_ground_state": "antiferromagnetic", "values": {"bulk modulus": 237, "isotropic shear modulus": 118, "isotropic Young's modulus": 304, "isotropic Poisson's ratio": 0.287, "elastic constant C₁₁": 403, "elastic constant C₁₂": 155, "elastic constant C₄₄": 114}, "minus_measured": {"bulk modulus": -31, "isotropic shear modulus": -38, "isotropic Young's modulus": -89, "isotropic Poisson's ratio": 0.031, "elastic constant C₁₁": -130, "elastic constant C₁₂": 20, "elastic constant C₄₄": -19}}, {"method": "vdW-DF3-opt2", "program": "VASP 6.6.1", "structure_from": "vdW-DF3-opt2", "calculation": "small strains", "values": {"bulk modulus": 333, "isotropic shear modulus": 165, "isotropic Young's modulus": 424, "isotropic Poisson's ratio": 0.288, "elastic constant C₁₁": 656, "elastic constant C₁₂": 171, "elastic constant C₄₄": 127}, "minus_measured": {"bulk modulus": 65, "isotropic shear modulus": 9, "isotropic Young's modulus": 31, "isotropic Poisson's ratio": 0.032, "elastic constant C₁₁": 123, "elastic constant C₁₂": 36, "elastic constant C₄₄": -6}}], "meta-GGAs": [{"method": "revTPSS", "program": "VASP 6.6.1", "structure_from": "revTPSS", "calculation": "small strains", "magnetic_order_of_its_ground_state": "antiferromagnetic", "values": {"bulk modulus": 293, "isotropic shear modulus": 153, "isotropic Young's modulus": 391, "isotropic Poisson's ratio": 0.278, "elastic constant C₁₁": 588, "elastic constant C₁₂": 146, "elastic constant C₄₄": 119}, "minus_measured": {"bulk modulus": 25, "isotropic shear modulus": -3, "isotropic Young's modulus": -2, "isotropic Poisson's ratio": 0.022, "elastic constant C₁₁": 55, "elastic constant C₁₂": 11, "elastic constant C₄₄": -14}}, {"method": "r²SCAN, Reuss's bound at 300 K", "program": "Our DFT code; the learned potential PET-OMat; the learned potential PET-OMAD; the learned potential PET-MAD", "structure_from": "r²SCAN", "calculation": "quasi-harmonic phonons", "magnetic_order_of_its_ground_state": "antiferromagnetic", "values": {"bulk modulus": 255}, "details": {"bulk modulus": "and 263.5 at 0 K without vibrations"}, "minus_measured": {"bulk modulus": -13}, "vCPU_hours": 21, "longest_run": "Our DFT code, r²SCAN single point (12 atoms, 280 k-points, spin-polarised): 3.0 min on 16 vCPUs (Intel Xeon)", "notes_on_the_results": {"notes": ["The electrons are smeared by 0.25 eV, which can hide an instability that comes from states near the Fermi level. But in the learned potential PET-OMat, which relaxes the structure in place of DFT, the crystal has an imaginary mode of 207i cm⁻¹ at rest or under a slight strain."]}}], "functionals with a Hubbard U": [{"method": "PBE+U", "program": "our DFT code", "structure_from": "PBE+U", "calculation": "small strains", "magnetic_order_of_its_ground_state": "antiferromagnetic", "qualified_as": {"elastic constant C₁₁": "in the listed cell's axes, as a mean over any domains of the calculated I4/mmm structure", "elastic constant C₁₂": "in the listed cell's axes, as a mean over any domains of the calculated I4/mmm structure", "elastic constant C₄₄": "in the listed cell's axes, as a mean over any domains of the calculated I4/mmm structure"}, "values": {"bulk modulus": 220, "isotropic shear modulus": 142, "isotropic Young's modulus": 350, "isotropic Poisson's ratio": 0.235, "elastic constant C₁₁": 458, "elastic constant C₁₂": 107, "elastic constant C₄₄": 134}, "minus_measured": {"bulk modulus": -48, "isotropic shear modulus": -14, "isotropic Young's modulus": -43, "isotropic Poisson's ratio": -0.021, "elastic constant C₁₁": -75, "elastic constant C₁₂": -28, "elastic constant C₄₄": 1}, "vCPU_hours": 0.35, "longest_run": "Our DFT code, PBE+U relaxation in a fixed cell for the elastic constants (4 atoms, 10,625 k-points, spin-polarised, 1 step): 26 s on 16 vCPUs (AMD EPYC)", "notes_on_the_results": {"notes": ["Its relaxed structure has space group I4/mmm."]}}], "hybrid functionals": [{"method": "B3LYP", "program": "our DFT code", "structure_from": "B3LYP", "calculation": "small strains in a hybrid", "magnetic_order_of_its_ground_state": "antiferromagnetic", "qualified_as": {"elastic constant C₁₁": "in the listed cell's axes, as a mean over any domains of the calculated I4/mmm structure", "elastic constant C₁₂": "in the listed cell's axes, as a mean over any domains of the calculated I4/mmm structure", "elastic constant C₄₄": "in the listed cell's axes, as a mean over any domains of the calculated I4/mmm structure"}, "notes": ["Our DFT code strained the relaxed crystal in B3LYP. Its stresses aren't corrected for its coarse k-mesh, since we make no such correction for a magnetic insulator."], "values": {"bulk modulus": 248, "isotropic shear modulus": 179, "isotropic Young's modulus": 434, "isotropic Poisson's ratio": 0.209, "elastic constant C₁₁": 577, "elastic constant C₁₂": 86.2, "elastic constant C₄₄": 148}, "minus_measured": {"bulk modulus": -20, "isotropic shear modulus": 23, "isotropic Young's modulus": 41, "isotropic Poisson's ratio": -0.047, "elastic constant C₁₁": 44, "elastic constant C₁₂": -48.8, "elastic constant C₄₄": 15}, "vCPU_hours": 47, "longest_run": "Our DFT code, B3LYP relaxation in a fixed cell for the elastic constants (8 atoms, 147 k-points, spin-polarised, 6 steps): 2.7 h on 16 vCPUs (AMD EPYC)", "notes_on_the_results": {"notes": ["Its relaxed structure has space group I4/mmm."]}}, {"method": "HSE06", "program": "our DFT code", "structure_from": "HSE06", "calculation": "small strains in HSE06", "magnetic_order_of_its_ground_state": "antiferromagnetic", "notes": ["Our DFT code strained the relaxed crystal in HSE06. Its stresses aren't corrected for its coarse k-mesh, since we make no such correction for a magnetic insulator."], "values": {"bulk modulus": 268, "isotropic shear modulus": 197, "isotropic Young's modulus": 474, "isotropic Poisson's ratio": 0.205, "elastic constant C₁₁": 645, "elastic constant C₁₂": 79.9, "elastic constant C₄₄": 154}, "minus_measured": {"bulk modulus": 0, "isotropic shear modulus": 41, "isotropic Young's modulus": 81, "isotropic Poisson's ratio": -0.051, "elastic constant C₁₁": 112, "elastic constant C₁₂": -55.1, "elastic constant C₄₄": 21}, "vCPU_hours": 6.6, "longest_run": "Our DFT code, HSE06 relaxation in a fixed cell for the elastic constants (8 atoms, 147 k-points, spin-polarised, 7 steps): 11 min on 16 vCPUs (Intel Xeon)"}, {"method": "HSE06+D3", "program": "our DFT code", "structure_from": "HSE06+D3", "calculation": "small strains in HSE06", "magnetic_order_of_its_ground_state": "antiferromagnetic", "notes": ["Our DFT code strained the relaxed crystal in HSE06+D3. Its stresses aren't corrected for its coarse k-mesh, since r²SCAN may not hold this insulator's state."], "values": {"bulk modulus": 290, "isotropic shear modulus": 210, "isotropic Young's modulus": 507, "isotropic Poisson's ratio": 0.209, "elastic constant C₁₁": 732, "elastic constant C₁₂": 69.8, "elastic constant C₄₄": 153}, "minus_measured": {"bulk modulus": 22, "isotropic shear modulus": 54, "isotropic Young's modulus": 114, "isotropic Poisson's ratio": -0.047, "elastic constant C₁₁": 199, "elastic constant C₁₂": -65.2, "elastic constant C₄₄": 20}, "vCPU_hours": 5.1, "longest_run": "Our DFT code, HSE06+D3 relaxation in a fixed cell for the elastic constants (8 atoms, 6×6×6 k-mesh, spin-polarised, 6 steps): 6.3 min on 16 vCPUs (AMD EPYC)"}, {"method": "HSEsol", "program": "our DFT code", "structure_from": "HSEsol", "calculation": "small strains in a hybrid", "magnetic_order_of_its_ground_state": "antiferromagnetic", "caution": "Some of these results are doubtful; see the notes after them.", "values": {"bulk modulus": 286, "isotropic shear modulus": 201, "isotropic Young's modulus": 489, "isotropic Poisson's ratio": 0.216, "elastic constant C₁₁": 700, "elastic constant C₁₂": 79.4, "elastic constant C₄₄": 149}, "minus_measured": {"bulk modulus": 18, "isotropic shear modulus": 45, "isotropic Young's modulus": 96, "isotropic Poisson's ratio": -0.04, "elastic constant C₁₁": 167, "elastic constant C₁₂": -55.6, "elastic constant C₄₄": 16}, "vCPU_hours": 49, "longest_run": "Our DFT code, HSEsol relaxation in a fixed cell for the elastic constants (8 atoms, 147 k-points, spin-polarised, 6 steps): 2.9 h on 16 vCPUs (AMD EPYC)", "notes_on_the_results": {"notes": ["Our DFT code strained the relaxed crystal in HSEsol. Its stresses aren't corrected for its coarse k-mesh, since r²SCAN may not hold this insulator's state."]}}, {"method": "PBE0", "program": "our DFT code", "structure_from": "PBE0", "calculation": "small strains in a hybrid", "magnetic_order_of_its_ground_state": "antiferromagnetic", "notes": ["Our DFT code strained the relaxed crystal in PBE0. Its stresses aren't corrected for its coarse k-mesh, since r²SCAN may not hold this insulator's state."], "values": {"bulk modulus": 269, "isotropic shear modulus": 198, "isotropic Young's modulus": 476, "isotropic Poisson's ratio": 0.205, "elastic constant C₁₁": 646, "elastic constant C₁₂": 80.5, "elastic constant C₄₄": 155}, "minus_measured": {"bulk modulus": 1, "isotropic shear modulus": 42, "isotropic Young's modulus": 83, "isotropic Poisson's ratio": -0.051, "elastic constant C₁₁": 113, "elastic constant C₁₂": -54.5, "elastic constant C₄₄": 22}, "vCPU_hours": 72, "longest_run": "Our DFT code, PBE0 relaxation in a fixed cell for the elastic constants (8 atoms, 147 k-points, spin-polarised, 5 steps): 4.3 h on 16 vCPUs (Intel Xeon)"}, {"method": "r²SCAN0", "program": "our DFT code", "structure_from": "r²SCAN0", "calculation": "small strains in a hybrid", "magnetic_order_of_its_ground_state": "antiferromagnetic", "notes": ["Our DFT code strained the relaxed crystal in r²SCAN0. Its stresses aren't corrected for its coarse k-mesh, since we make no such correction for a magnetic insulator."], "values": {"bulk modulus": 273, "isotropic shear modulus": 211, "isotropic Young's modulus": 503, "isotropic Poisson's ratio": 0.193, "elastic constant C₁₁": 648, "elastic constant C₁₂": 85.7, "elastic constant C₄₄": 174}, "minus_measured": {"bulk modulus": 5, "isotropic shear modulus": 55, "isotropic Young's modulus": 110, "isotropic Poisson's ratio": -0.063, "elastic constant C₁₁": 115, "elastic constant C₁₂": -49.3, "elastic constant C₄₄": 41}, "vCPU_hours": 37, "longest_run": "Our DFT code, r²SCAN0 relaxation in a fixed cell for the elastic constants (8 atoms, 147 k-points, spin-polarised, 4 steps): 2.0 h on 16 vCPUs (AMD EPYC)"}, {"method": "r²SCANh", "program": "our DFT code", "structure_from": "r²SCANh", "calculation": "small strains in a hybrid", "magnetic_order_of_its_ground_state": "antiferromagnetic", "qualified_as": {"elastic constant C₁₁": "in the listed cell's axes, as a mean over any domains of the calculated I4/mmm structure", "elastic constant C₁₂": "in the listed cell's axes, as a mean over any domains of the calculated I4/mmm structure", "elastic constant C₄₄": "in the listed cell's axes, as a mean over any domains of the calculated I4/mmm structure"}, "notes": ["Our DFT code strained the relaxed crystal in r²SCANh. Its stresses aren't corrected for its coarse k-mesh, since r²SCAN may not hold this insulator's state."], "values": {"bulk modulus": 270, "isotropic shear modulus": 180, "isotropic Young's modulus": 442, "isotropic Poisson's ratio": 0.227, "elastic constant C₁₁": 649, "elastic constant C₁₂": 83.1, "elastic constant C₄₄": 133}, "minus_measured": {"bulk modulus": 2, "isotropic shear modulus": 24, "isotropic Young's modulus": 49, "isotropic Poisson's ratio": -0.029, "elastic constant C₁₁": 116, "elastic constant C₁₂": -51.9, "elastic constant C₄₄": 0}, "vCPU_hours": 56, "longest_run": "Our DFT code, r²SCANh relaxation in a fixed cell for the elastic constants (8 atoms, 147 k-points, spin-polarised, 8 steps): 2.9 h on 16 vCPUs (AMD EPYC)", "notes_on_the_results": {"notes": ["Its relaxed structure has space group I4/mmm."]}}]}, "without_a_value": [{"methods": ["AFQMC on the volume, on r²SCAN in our DFT code"], "why": "Our set-up doesn't run it: As it's set up here, AFQMC walks closed shells at one k-point, so it takes only an insulator without moments, and this crystal isn't one."}, {"methods": ["small strains, on r²SCAN in our DFT code", "small strains, on r²SCAN+rVV10 in our DFT code", "small strains, on r²SCAN+D3 in our DFT code", "small strains, on r²SCAN+D4 in our DFT code"], "why": "It ran, and gave no value of this that we count. Its report says: Stiffness: no reliable result. A strained cell lies 0.6 meV per atom lower than it would if its stress were linear in the strain, so the stresses give no reliable elastic constants. That can happen where a strain lets an open shell's orbitals or spins settle into another state, or where the crystal is near an instability."}, {"methods": ["small strains, on LAK in VASP"], "why": "It ran, and gave no value of this that we count. Its report says: Stiffness: no reliable result. The energy jumps in a strained cell, as it does where the electrons end in another state, so the stresses give no reliable elastic constants."}, {"methods": ["small strains, on r²SCAN in VASP"], "why": "It ran, and gave no value of this that we count. Its report says: Stiffness: no reliable result. A strained cell lies 1.0 meV per atom lower than it would if its stress were linear in the strain, so the stresses give no reliable elastic constants. That can happen where a strain lets an open shell's orbitals or spins settle into another state, or where the crystal is near an instability."}, {"methods": ["quasi-harmonic phonons (functional: PBEsol), on r²SCAN in our DFT code"], "why": "It ran, and gave no value of this that we count."}, {"methods": ["quasi-harmonic phonons in a learned potential (potential: PET-MAD), on r²SCAN in our DFT code"], "why": "Our set-up doesn't run it: PET-MAD learned from calculations without spin."}, {"methods": ["quasi-harmonic phonons in a learned potential (potential: PET-OMAD), on r²SCAN in our DFT code"], "why": "Our set-up doesn't run it: PET-OMAD learned from calculations without spin."}, {"methods": ["quasi-harmonic phonons in a learned potential (potential: PET-OMat), on r²SCAN in our DFT code"], "why": "It ran, and gave no value of this that we count. Its report says: Thermal expansion, quasi-harmonic to first order, in the learned potential PET-OMat, which learned PBE: not settled, since on a structure that the potential relaxed and DFT didn't, the crystal's phonons, averaged over its pulls and pushes, have an imaginary mode of 205i cm⁻¹ at q = (0.98, 0.02, 0.02), which has 90% of its kinetic energy on V. It may be unstable, or turn so under a slight strain, but a potential can also invent such a mode."}, {"methods": ["small strains, on SCAN in VASP"], "why": "It ran, and gave no value of this that we count. Its report says: Stiffness: no reliable result. A strained cell lies 2.4 meV per atom lower than it would if its stress were linear in the strain, so the stresses give no reliable elastic constants. That can happen where a strain lets an open shell's orbitals or spins settle into another state, or where the crystal is near an instability."}, {"methods": ["small strains, on MS2 in VASP"], "why": "It ran, and gave no value of this that we count. Its report says: Stiffness: no reliable result. A strained cell lies 2.7 meV per atom lower than it would if its stress were linear in the strain, so the stresses give no reliable elastic constants. That can happen where a strain lets an open shell's orbitals or spins settle into another state, or where the crystal is near an instability."}, {"methods": ["the RPA on the bulk modulus, on r²SCAN in our DFT code"], "why": "Our set-up doesn't run it: As it's set up here, it takes no magnet with little or no gap. In our tests two programs' moduli differed by 10% for Ni and for FePt, and by 20% for Fe. That goes by its ground state in r²SCAN, and not by the real crystal."}]}